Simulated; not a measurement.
{"formula": "TaC", "space_group": "Fm-3m", "property": "cell", "units": {"volume": "Å³ per atom", "a": "Å"}, "notes": ["The measured volume is a single paper's, mostly at room temperature, and other papers' can differ from it by 1 or 2%.", "A calculated cell leaves out zero-point and thermal expansion, unless its method names them.", "The starting structure is a measured one from the Crystallography Open Database, with 2 atoms in the primitive cell.", "A method without structure_from relaxed the crystal itself. Its time sums all of its runs on this crystal, with any search of magnetic orders. A method with structure_from starts from that ground state, whose runs its time leaves out, and so does one with relaxed_again_from, which then relaxes the crystal by its own method. Runs on elements and free atoms, which many crystals share, are mostly left out too. Machines differ, so like runs' times can differ severalfold. K-points are counted before symmetry."], "measured": [{"quantity": "volume", "value": 11.04, "conditions": "at an unlisted temperature", "source": "Wyckoff, Crystal Structures, volume 1, 1963; COD 9008731"}, {"quantity": "a", "value": 4.454, "conditions": "at an unlisted temperature", "source": "Wyckoff, Crystal Structures, volume 1, 1963; COD 9008731"}], "calculated": {"learned potentials": [{"method": "MACE-MPA-0 (a learned potential that was trained on PBE), at its own relaxed structure and not DFT's", "program": "UPET 0.3.1; MACE 0.3.16; ASE 3.30", "calculation": "a look by learned potentials", "values": {"volume": 11.16}, "minus_measured": {"volume": 0.12}, "vCPU_hours": 0.19, "longest_run": "The learned potentials MACE-MPA-0, PET-MAD, PET-OMat and PET-OMATPES, relaxation in each (33 atoms): 35 s on 4 vCPUs (AMD EPYC)", "time_is_shared_with": ["PET-MAD", "PET-OMATPES", "PET-OMat"]}, {"method": "PET-MAD (a learned potential that was trained on r²SCAN), at its own relaxed structure and not DFT's", "program": "UPET 0.3.1; MACE 0.3.16; ASE 3.30", "calculation": "a look by learned potentials", "values": {"volume": 11.11}, "minus_measured": {"volume": 0.07}, "vCPU_hours": 0.19, "longest_run": "The learned potentials MACE-MPA-0, PET-MAD, PET-OMat and PET-OMATPES, relaxation in each (33 atoms): 35 s on 4 vCPUs (AMD EPYC)", "time_is_shared_with": ["PET-OMATPES", "PET-OMat", "MACE-MPA-0"]}, {"method": "PET-OMat (a learned potential that was trained on PBE), at its own relaxed structure and not DFT's", "program": "UPET 0.3.1; MACE 0.3.16; ASE 3.30", "calculation": "a look by learned potentials", "values": {"volume": 11.22}, "minus_measured": {"volume": 0.18}, "vCPU_hours": 0.19, "longest_run": "The learned potentials MACE-MPA-0, PET-MAD, PET-OMat and PET-OMATPES, relaxation in each (33 atoms): 35 s on 4 vCPUs (AMD EPYC)", "time_is_shared_with": ["PET-MAD", "PET-OMATPES", "MACE-MPA-0"]}, {"method": "PET-OMATPES (a learned potential that was trained on r²SCAN), at its own relaxed structure and not DFT's", "program": "UPET 0.3.1; MACE 0.3.16; ASE 3.30", "calculation": "a look by learned potentials", "values": {"volume": 11.14}, "minus_measured": {"volume": 0.1}, "vCPU_hours": 0.19, "longest_run": "The learned potentials MACE-MPA-0, PET-MAD, PET-OMat and PET-OMATPES, relaxation in each (33 atoms): 35 s on 4 vCPUs (AMD EPYC)", "time_is_shared_with": ["PET-MAD", "PET-OMat", "MACE-MPA-0"]}], "the local density approximation": [{"method": "LDA", "program": "our DFT code", "values": {"volume": 10.75, "a": 4.414}, "minus_measured": {"volume": -0.29, "a": -0.04}, "volume_above_measured_percent": -2.7, "vCPU_hours": 0.018, "longest_run": "Our DFT code, LDA relaxation (2 atoms, 21×21×21 k-mesh, 4 steps): 5 s on 4 vCPUs (AMD EPYC)"}], "GGAs": [{"method": "AM05", "program": "VASP 6.6.1", "values": {"volume": 10.89, "a": 4.433}, "minus_measured": {"volume": -0.15, "a": -0.021}, "volume_above_measured_percent": -1.4}, {"method": "BLYP", "program": "our DFT code", "values": {"volume": 11.57, "a": 4.524}, "minus_measured": {"volume": 0.53, "a": 0.07}, "volume_above_measured_percent": 4.8, "vCPU_hours": 0.019, "longest_run": "Our DFT code, BLYP relaxation (2 atoms, 16×16×16 k-mesh, 5 steps): 5 s on 4 vCPUs (AMD EPYC)"}, {"method": "PBE", "program": "VASP 6.6.1", "values": {"volume": 11.22, "a": 4.477}, "minus_measured": {"volume": 0.18, "a": 0.023}, "volume_above_measured_percent": 1.5}, {"method": "PBE", "program": "our DFT code", "values": {"volume": 11.21, "a": 4.475}, "minus_measured": {"volume": 0.17, "a": 0.021}, "volume_above_measured_percent": 1.5, "vCPU_hours": 0.013, "longest_run": "Our DFT code, PBE relaxation (2 atoms, 21×21×21 k-mesh, 4 steps): 4 s on 4 vCPUs (AMD EPYC)"}, {"method": "PBEsol", "program": "our DFT code", "values": {"volume": 10.94, "a": 4.44}, "minus_measured": {"volume": -0.1, "a": -0.014}, "volume_above_measured_percent": -1.0, "vCPU_hours": 0.019, "longest_run": "Our DFT code, PBEsol relaxation (2 atoms, 21×21×21 k-mesh, 4 steps): 6 s on 4 vCPUs (AMD EPYC)"}, {"method": "PBEsol", "program": "VASP 6.6.1", "values": {"volume": 10.95, "a": 4.441}, "minus_measured": {"volume": -0.09, "a": -0.013}, "volume_above_measured_percent": -0.9}, {"method": "revPBE", "program": "our DFT code", "values": {"volume": 11.31, "a": 4.49}, "minus_measured": {"volume": 0.27, "a": 0.036}, "volume_above_measured_percent": 2.4, "vCPU_hours": 0.018, "longest_run": "Our DFT code, revPBE relaxation (2 atoms, 21×21×21 k-mesh, 4 steps): 5 s on 4 vCPUs (AMD EPYC)"}, {"method": "RPBE", "program": "our DFT code", "values": {"volume": 11.35, "a": 4.495}, "minus_measured": {"volume": 0.31, "a": 0.041}, "volume_above_measured_percent": 2.8, "vCPU_hours": 0.018, "longest_run": "Our DFT code, RPBE relaxation (2 atoms, 21×21×21 k-mesh, 4 steps): 5 s on 4 vCPUs (AMD EPYC)"}], "GGAs with dispersion forces": [{"method": "BEEF-vdW", "program": "VASP 6.6.1", "values": {"volume": 11.2, "a": 4.475}, "minus_measured": {"volume": 0.16, "a": 0.021}, "volume_above_measured_percent": 1.4}, {"method": "optB86b-vdW", "program": "VASP 6.6.1", "values": {"volume": 11.1, "a": 4.462}, "minus_measured": {"volume": 0.06, "a": 0.008}, "volume_above_measured_percent": 0.5}, {"method": "optB88-vdW", "program": "VASP 6.6.1", "values": {"volume": 11.23, "a": 4.479}, "minus_measured": {"volume": 0.19, "a": 0.025}, "volume_above_measured_percent": 1.7}, {"method": "PBE+D3", "program": "our DFT code", "values": {"volume": 10.97, "a": 4.444}, "minus_measured": {"volume": -0.07, "a": -0.01}, "volume_above_measured_percent": -0.6, "vCPU_hours": 0.018, "longest_run": "Our DFT code, PBE+D3 relaxation (2 atoms, 16×16×16 k-mesh, 5 steps): 4 s on 4 vCPUs (Intel Xeon)"}, {"method": "rev-vdW-DF2", "program": "VASP 6.6.1", "values": {"volume": 11.11, "a": 4.462}, "minus_measured": {"volume": 0.07, "a": 0.008}, "volume_above_measured_percent": 0.6}, {"method": "revPBE+D3", "program": "our DFT code", "values": {"volume": 10.88, "a": 4.431}, "minus_measured": {"volume": -0.16, "a": -0.023}, "volume_above_measured_percent": -1.5, "vCPU_hours": 0.021, "longest_run": "Our DFT code, revPBE+D3 relaxation (2 atoms, 21×21×21 k-mesh, 4 steps): 5 s on 4 vCPUs (AMD EPYC)"}, {"method": "rVV10", "program": "VASP 6.6.1", "values": {"volume": 11.44, "a": 4.506}, "minus_measured": {"volume": 0.4, "a": 0.052}, "volume_above_measured_percent": 3.5}, {"method": "vdW-DF-cx", "program": "VASP 6.6.1", "values": {"volume": 11.02, "a": 4.45}, "minus_measured": {"volume": -0.02, "a": -0.004}, "volume_above_measured_percent": -0.3}, {"method": "vdW-DF2", "program": "VASP 6.6.1", "values": {"volume": 11.81, "a": 4.554}, "minus_measured": {"volume": 0.77, "a": 0.1}, "volume_above_measured_percent": 6.9}, {"method": "vdW-DF3-opt2", "program": "VASP 6.6.1", "values": {"volume": 11.08, "a": 4.459}, "minus_measured": {"volume": 0.04, "a": 0.005}, "volume_above_measured_percent": 0.3}], "meta-GGAs": [{"method": "LAK", "program": "VASP 6.6.1", "values": {"volume": 11.27, "a": 4.484}, "minus_measured": {"volume": 0.23, "a": 0.03}, "volume_above_measured_percent": 2.1}, {"method": "MS2", "program": "VASP 6.6.1", "values": {"volume": 10.96, "a": 4.443}, "minus_measured": {"volume": -0.08, "a": -0.011}, "volume_above_measured_percent": -0.7}, {"method": "OFR2", "program": "VASP 6.6.1", "values": {"volume": 11.07, "a": 4.457}, "minus_measured": {"volume": 0.03, "a": 0.003}, "volume_above_measured_percent": 0.2}, {"method": "revTPSS", "program": "VASP 6.6.1", "values": {"volume": 11.0, "a": 4.448}, "minus_measured": {"volume": -0.04, "a": -0.006}, "volume_above_measured_percent": -0.4}, {"method": "r²SCAN", "program": "our DFT code", "values": {"volume": 11.11, "a": 4.462}, "minus_measured": {"volume": 0.07, "a": 0.008}, "volume_above_measured_percent": 0.5, "vCPU_hours": 0.033, "longest_run": "Our DFT code, r²SCAN relaxation (2 atoms, 21×21×21 k-mesh, 4 steps): 7 s on 4 vCPUs (AMD EPYC)"}, {"method": "r²SCAN", "program": "VASP 6.6.1", "values": {"volume": 11.1, "a": 4.462}, "minus_measured": {"volume": 0.06, "a": 0.008}, "volume_above_measured_percent": 0.5}, {"method": "r²SCAN", "program": "ABINIT 10.8.3", "values": {"volume": 11.13, "a": 4.465}, "minus_measured": {"volume": 0.09, "a": 0.011}, "volume_above_measured_percent": 0.7}, {"method": "r²SCAN+D3", "program": "our DFT code", "values": {"volume": 11.0, "a": 4.448}, "minus_measured": {"volume": -0.04, "a": -0.006}, "volume_above_measured_percent": -0.4, "vCPU_hours": 0.026, "longest_run": "Our DFT code, r²SCAN+D3 relaxation (2 atoms, 21×21×21 k-mesh, 4 steps): 7 s on 4 vCPUs (AMD EPYC)"}, {"method": "r²SCAN+D4", "program": "our DFT code", "values": {"volume": 11.06, "a": 4.456}, "minus_measured": {"volume": 0.02, "a": 0.002}, "volume_above_measured_percent": 0.1, "vCPU_hours": 0.022, "longest_run": "Our DFT code, r²SCAN+D4 relaxation (2 atoms, 21×21×21 k-mesh, 4 steps): 6 s on 4 vCPUs (AMD EPYC)"}, {"method": "r²SCAN+rVV10", "program": "our DFT code", "values": {"volume": 11.05, "a": 4.454}, "minus_measured": {"volume": 0.01, "a": 0.0}, "volume_above_measured_percent": 0.0, "vCPU_hours": 0.032, "longest_run": "Our DFT code, r²SCAN+rVV10 relaxation (2 atoms, 21×21×21 k-mesh, 4 steps): 7 s on 4 vCPUs (AMD EPYC)"}, {"method": "r²SCAN-L", "program": "VASP 6.6.1", "values": {"volume": 11.21, "a": 4.476}, "minus_measured": {"volume": 0.17, "a": 0.022}, "volume_above_measured_percent": 1.5}, {"method": "SCAN", "program": "VASP 6.6.1", "values": {"volume": 10.96, "a": 4.443}, "minus_measured": {"volume": -0.08, "a": -0.011}, "volume_above_measured_percent": -0.7}], "hybrid functionals": [{"method": "B3LYP", "program": "our DFT code", "values": {"volume": 11.31, "a": 4.49}, "minus_measured": {"volume": 0.27, "a": 0.036}, "volume_above_measured_percent": 2.4, "vCPU_hours": 1.0, "longest_run": "Our DFT code, B3LYP single point (2 atoms, 2,000 k-points, spin-polarised): 74 s on 16 vCPUs (AMD EPYC)"}, {"method": "HSE06", "program": "our DFT code", "values": {"volume": 11.01, "a": 4.449}, "minus_measured": {"volume": -0.03, "a": -0.005}, "volume_above_measured_percent": -0.4, "vCPU_hours": 1.3, "longest_run": "Our DFT code, HSE06 relaxation (2 atoms, 2,000 k-points, 4 steps): 2.4 min on 16 vCPUs (AMD EPYC)"}, {"method": "HSE06", "program": "VASP 6.6.1", "values": {"volume": 10.96, "a": 4.443}, "minus_measured": {"volume": -0.08, "a": -0.011}, "volume_above_measured_percent": -0.8}, {"method": "HSE06+D3", "program": "our DFT code", "values": {"volume": 10.71, "a": 4.408}, "minus_measured": {"volume": -0.33, "a": -0.046}, "volume_above_measured_percent": -3.0, "vCPU_hours": 1.2, "longest_run": "Our DFT code, HSE06+D3 relaxation (2 atoms, 2,000 k-points, 5 steps): 2.8 min on 16 vCPUs (AMD EPYC)"}, {"method": "HSEsol", "program": "our DFT code", "values": {"volume": 10.84, "a": 4.427}, "minus_measured": {"volume": -0.2, "a": -0.027}, "volume_above_measured_percent": -1.8, "vCPU_hours": 0.62, "longest_run": "Our DFT code, HSEsol relaxation (2 atoms, 2,000 k-points, 5 steps): 59 s on 16 vCPUs (AMD EPYC)"}, {"method": "PBE0", "program": "our DFT code", "values": {"volume": 11.0, "a": 4.449}, "minus_measured": {"volume": -0.04, "a": -0.005}, "volume_above_measured_percent": -0.4, "vCPU_hours": 0.67, "longest_run": "Our DFT code, PBE0 relaxation (2 atoms, 2,000 k-points, 4 steps): 48 s on 16 vCPUs (AMD EPYC)"}, {"method": "r²SCAN0", "program": "our DFT code", "values": {"volume": 10.96, "a": 4.443}, "minus_measured": {"volume": -0.08, "a": -0.011}, "volume_above_measured_percent": -0.8, "vCPU_hours": 0.84, "longest_run": "Our DFT code, r²SCAN0 relaxation (2 atoms, 2,000 k-points, 4 steps): 82 s on 16 vCPUs (Intel Xeon)"}, {"method": "r²SCANh", "program": "our DFT code", "values": {"volume": 11.04, "a": 4.454}, "minus_measured": {"volume": 0.0, "a": 0.0}, "volume_above_measured_percent": 0.0, "vCPU_hours": 0.55, "longest_run": "Our DFT code, r²SCANh relaxation (2 atoms, 2,000 k-points, 4 steps): 45 s on 16 vCPUs (AMD EPYC)"}]}}